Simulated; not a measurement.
{"formula": "GaNb4S8", "space_group": "F-43m", "property": "cell", "units": {"volume": "Å³ per atom", "a": "Å"}, "notes": ["The measured volume is a single paper's, mostly at room temperature, and other papers' can differ from it by 1 or 2%.", "A calculated cell leaves out zero-point and thermal expansion, unless its method names them.", "The starting structure is a measured one from the Crystallography Open Database, with 13 atoms in the primitive cell.", "Each ground state has the lowest of a few collinear magnetic orders, which needn't be the real crystal's.", "A method without structure_from relaxed the crystal itself. Its time sums all of its runs on this crystal, with any search of magnetic orders. A method with structure_from starts from that ground state, whose runs its time leaves out, and so does one with relaxed_again_from, which then relaxes the crystal by its own method. Runs on elements and free atoms, which many crystals share, are mostly left out too. Machines differ, so like runs' times can differ severalfold. K-points are counted before symmetry."], "measured": [{"quantity": "volume", "value": 19.14, "conditions": "at 293 K", "source": "Pocha et al., Journal of the American Chemical Society, 2005; COD 4100183"}, {"quantity": "a", "value": 9.985, "conditions": "at 293 K", "source": "Pocha et al., Journal of the American Chemical Society, 2005; COD 4100183"}], "calculated": {"the local density approximation": [{"method": "LDA", "program": "our DFT code", "values": {"volume": 18.32, "a": 9.84}, "minus_measured": {"volume": -0.82, "a": -0.145}, "volume_above_measured_percent": -4.3, "magnetic_order": "none", "vCPU_hours": 0.12, "longest_run": "Our DFT code, LDA single point with band energies (13 atoms, 6×6×6 k-mesh, bands at 45 k-points): 41 s on 4 vCPUs (Intel Xeon)"}], "GGAs": [{"method": "AM05", "program": "VASP 6.6.1", "values": {"volume": 18.85, "a": 9.933}, "minus_measured": {"volume": -0.29, "a": -0.052}, "volume_above_measured_percent": -1.6, "magnetic_order": "none"}, {"method": "BLYP", "program": "our DFT code", "values": {"volume": 20.88, "a": 10.278}, "minus_measured": {"volume": 1.74, "a": 0.293}, "volume_above_measured_percent": 9.1, "magnetic_order": "none", "vCPU_hours": 0.33, "longest_run": "Our DFT code, BLYP single point (13 atoms, 5×5×5 k-mesh, spin-polarised, light settings): 30 s on 4 vCPUs (Intel Xeon)"}, {"method": "PBE", "program": "VASP 6.6.1", "values": {"volume": 19.65, "a": 10.072}, "minus_measured": {"volume": 0.51, "a": 0.087}, "volume_above_measured_percent": 2.6, "magnetic_order": "none"}, {"method": "PBE", "program": "our DFT code", "values": {"volume": 19.62, "a": 10.067}, "minus_measured": {"volume": 0.48, "a": 0.082}, "volume_above_measured_percent": 2.5, "magnetic_order": "none", "vCPU_hours": 0.33, "longest_run": "Our DFT code, PBE single point (26 atoms, 64 k-points, spin-polarised, light settings): 69 s on 4 vCPUs (Intel Xeon)"}, {"method": "PBEsol", "program": "our DFT code", "values": {"volume": 18.76, "a": 9.918}, "minus_measured": {"volume": -0.38, "a": -0.067}, "volume_above_measured_percent": -2.0, "magnetic_order": "none", "vCPU_hours": 0.12, "longest_run": "Our DFT code, PBEsol single point (13 atoms, 7×7×7 k-mesh): 28 s on 4 vCPUs (Intel Xeon)"}, {"method": "PBEsol", "program": "VASP 6.6.1", "values": {"volume": 18.78, "a": 9.921}, "minus_measured": {"volume": -0.36, "a": -0.064}, "volume_above_measured_percent": -1.9, "magnetic_order": "none"}, {"method": "revPBE", "program": "our DFT code", "values": {"volume": 20.06, "a": 10.142}, "minus_measured": {"volume": 0.92, "a": 0.157}, "volume_above_measured_percent": 4.8, "magnetic_order": "none", "vCPU_hours": 0.35, "longest_run": "Our DFT code, revPBE single point (26 atoms, 64 k-points, spin-polarised, light settings): 71 s on 4 vCPUs (Intel Xeon)"}, {"method": "RPBE", "program": "our DFT code", "values": {"volume": 20.23, "a": 10.171}, "minus_measured": {"volume": 1.09, "a": 0.186}, "volume_above_measured_percent": 5.7, "magnetic_order": "none", "vCPU_hours": 0.33, "longest_run": "Our DFT code, RPBE single point (26 atoms, 64 k-points, spin-polarised, light settings): 67 s on 4 vCPUs (Intel Xeon)"}], "GGAs with dispersion forces": [{"method": "BEEF-vdW", "program": "VASP 6.6.1", "values": {"volume": 19.8, "a": 10.098}, "minus_measured": {"volume": 0.66, "a": 0.113}, "volume_above_measured_percent": 3.5, "magnetic_order": "none"}, {"method": "optB86b-vdW", "program": "VASP 6.6.1", "values": {"volume": 19.15, "a": 9.987}, "minus_measured": {"volume": 0.01, "a": 0.002}, "volume_above_measured_percent": 0.1, "magnetic_order": "none"}, {"method": "optB88-vdW", "program": "VASP 6.6.1", "values": {"volume": 19.53, "a": 10.052}, "minus_measured": {"volume": 0.39, "a": 0.067}, "volume_above_measured_percent": 2.0, "magnetic_order": "none"}, {"method": "PBE+D3", "program": "our DFT code", "values": {"volume": 18.79, "a": 9.923}, "minus_measured": {"volume": -0.35, "a": -0.062}, "volume_above_measured_percent": -1.9, "magnetic_order": "none", "vCPU_hours": 0.33, "longest_run": "Our DFT code, PBE+D3 relaxation (13 atoms, 6×6×6 k-mesh, 7 steps): 40 s on 4 vCPUs (Intel Xeon)"}, {"method": "rev-vdW-DF2", "program": "VASP 6.6.1", "values": {"volume": 19.19, "a": 9.993}, "minus_measured": {"volume": 0.05, "a": 0.008}, "volume_above_measured_percent": 0.2, "magnetic_order": "none"}, {"method": "revPBE+D3", "program": "our DFT code", "values": {"volume": 18.37, "a": 9.849}, "minus_measured": {"volume": -0.77, "a": -0.136}, "volume_above_measured_percent": -4.0, "magnetic_order": "none", "vCPU_hours": 0.27, "longest_run": "Our DFT code, revPBE+D3 single point (26 atoms, 64 k-points, spin-polarised, light settings): 32 s on 4 vCPUs (Intel Xeon)"}, {"method": "rVV10", "program": "VASP 6.6.1", "values": {"volume": 19.89, "a": 10.114}, "minus_measured": {"volume": 0.75, "a": 0.129}, "volume_above_measured_percent": 3.9, "magnetic_order": "none"}, {"method": "vdW-DF-cx", "program": "VASP 6.6.1", "values": {"volume": 18.91, "a": 9.943}, "minus_measured": {"volume": -0.23, "a": -0.042}, "volume_above_measured_percent": -1.2, "magnetic_order": "none"}, {"method": "vdW-DF2", "program": "VASP 6.6.1", "values": {"volume": 21.13, "a": 10.319}, "minus_measured": {"volume": 1.99, "a": 0.334}, "volume_above_measured_percent": 10.4, "magnetic_order": "none"}, {"method": "vdW-DF3-opt2", "program": "VASP 6.6.1", "values": {"volume": 19.12, "a": 9.98}, "minus_measured": {"volume": -0.02, "a": -0.005}, "volume_above_measured_percent": -0.1, "magnetic_order": "none"}], "meta-GGAs": [{"method": "LAK", "program": "VASP 6.6.1", "values": {"volume": 20.35}, "minus_measured": {"volume": 1.21}, "volume_above_measured_percent": 6.3, "magnetic_order": "ferromagnetic", "notes_on_the_results": {"notes": ["Its relaxed structure has space group R3m."]}}, {"method": "MS2", "program": "VASP 6.6.1", "values": {"volume": 19.28, "a": 10.009}, "minus_measured": {"volume": 0.14, "a": 0.024}, "volume_above_measured_percent": 0.7, "magnetic_order": "none"}, {"method": "OFR2", "program": "VASP 6.6.1", "values": {"volume": 19.06, "a": 9.971}, "minus_measured": {"volume": -0.08, "a": -0.014}, "volume_above_measured_percent": -0.4, "magnetic_order": "none"}, {"method": "revTPSS", "program": "VASP 6.6.1", "values": {"volume": 19.21, "a": 9.997}, "minus_measured": {"volume": 0.07, "a": 0.012}, "volume_above_measured_percent": 0.4, "magnetic_order": "none"}, {"method": "r²SCAN", "program": "our DFT code", "values": {"volume": 19.42, "a": 10.033}, "minus_measured": {"volume": 0.28, "a": 0.048}, "volume_above_measured_percent": 1.5, "magnetic_order": "none", "vCPU_hours": 0.38, "longest_run": "Our DFT code, r²SCAN single point (13 atoms, 4×4×4 k-mesh, spin-polarised): 30 s on 4 vCPUs (Intel Xeon)"}, {"method": "r²SCAN", "program": "VASP 6.6.1", "values": {"volume": 19.44, "a": 10.036}, "minus_measured": {"volume": 0.3, "a": 0.051}, "volume_above_measured_percent": 1.5, "magnetic_order": "none"}, {"method": "r²SCAN", "program": "ABINIT 10.8.3", "values": {"volume": 19.41, "a": 10.03}, "minus_measured": {"volume": 0.27, "a": 0.045}, "volume_above_measured_percent": 1.4, "magnetic_order": "none"}, {"method": "r²SCAN+D3", "program": "our DFT code", "values": {"volume": 19.05, "a": 9.969}, "minus_measured": {"volume": -0.09, "a": -0.016}, "volume_above_measured_percent": -0.5, "magnetic_order": "none", "vCPU_hours": 0.41, "longest_run": "Our DFT code, r²SCAN+D3 single point with band energies (13 atoms, 6×6×6 k-mesh, bands at 45 k-points): 42 s on 4 vCPUs (Intel Xeon)"}, {"method": "r²SCAN+D4", "program": "our DFT code", "values": {"volume": 19.2, "a": 9.995}, "minus_measured": {"volume": 0.06, "a": 0.01}, "volume_above_measured_percent": 0.3, "magnetic_order": "none", "vCPU_hours": 0.44, "longest_run": "Our DFT code, r²SCAN+D4 single point (13 atoms, 7×7×7 k-mesh): 32 s on 4 vCPUs (Intel Xeon)"}, {"method": "r²SCAN+rVV10", "program": "our DFT code", "values": {"volume": 19.16, "a": 9.988}, "minus_measured": {"volume": 0.02, "a": 0.003}, "volume_above_measured_percent": 0.1, "magnetic_order": "none", "vCPU_hours": 0.56, "longest_run": "Our DFT code, r²SCAN+rVV10 single point (13 atoms, 4×4×4 k-mesh, spin-polarised): 62 s on 4 vCPUs (Intel Xeon)"}, {"method": "r²SCAN-L", "program": "VASP 6.6.1", "notes": ["The ground state's runs didn't search the filling of the open d or f shell, so a state of lower energy, perhaps with a gap, may have been missed."], "values": {"volume": 19.54, "a": 10.054}, "minus_measured": {"volume": 0.4, "a": 0.069}, "volume_above_measured_percent": 2.1, "magnetic_order": "ferromagnetic, undecided"}, {"method": "SCAN", "program": "VASP 6.6.1", "values": {"volume": 19.35, "a": 10.021}, "minus_measured": {"volume": 0.21, "a": 0.036}, "volume_above_measured_percent": 1.1, "magnetic_order": "none"}], "hybrid functionals": [{"method": "B3LYP", "program": "our DFT code", "values": {"volume": 20.17, "a": 10.161}, "minus_measured": {"volume": 1.03, "a": 0.176}, "volume_above_measured_percent": 5.4, "magnetic_order": "none", "vCPU_hours": 2.8, "longest_run": "Our DFT code, B3LYP relaxation (13 atoms, 4×4×4 k-mesh, 6 steps): 3.5 min on 16 vCPUs (Intel Xeon)"}, {"method": "HSE06", "program": "our DFT code", "values": {"volume": 19.15, "a": 9.986}, "minus_measured": {"volume": 0.01, "a": 0.001}, "volume_above_measured_percent": 0.0, "magnetic_order": "none", "vCPU_hours": 2.2, "longest_run": "Our DFT code, HSE06 relaxation (13 atoms, 4×4×4 k-mesh, 6 steps): 2.4 min on 16 vCPUs (Intel Xeon)"}, {"method": "HSE06", "program": "VASP 6.6.1", "notes": ["The ground state's runs didn't search the filling of the open d or f shell, so a state of lower energy, perhaps with a gap, may have been missed."], "values": {"volume": 19.18, "a": 9.991}, "minus_measured": {"volume": 0.04, "a": 0.006}, "volume_above_measured_percent": 0.2, "magnetic_order": "ferromagnetic, too faint to trust"}, {"method": "HSE06+D3", "program": "our DFT code", "values": {"volume": 18.25, "a": 9.827}, "minus_measured": {"volume": -0.89, "a": -0.158}, "volume_above_measured_percent": -4.7, "magnetic_order": "none", "vCPU_hours": 2.5, "longest_run": "Our DFT code, HSE06+D3 relaxation (13 atoms, 4×4×4 k-mesh, 7 steps): 2.6 min on 16 vCPUs (AMD EPYC)"}, {"method": "HSEsol", "program": "our DFT code", "values": {"volume": 18.62, "a": 9.893}, "minus_measured": {"volume": -0.52, "a": -0.092}, "volume_above_measured_percent": -2.7, "magnetic_order": "none", "vCPU_hours": 2.7, "longest_run": "Our DFT code, HSEsol relaxation (13 atoms, 4×4×4 k-mesh, 6 steps): 4.0 min on 16 vCPUs (Intel Xeon)"}, {"method": "PBE0", "program": "our DFT code", "values": {"volume": 19.13, "a": 9.982}, "minus_measured": {"volume": -0.01, "a": -0.003}, "volume_above_measured_percent": -0.1, "magnetic_order": "none", "vCPU_hours": 2.4, "longest_run": "Our DFT code, PBE0 relaxation (13 atoms, 4×4×4 k-mesh, 6 steps): 3.1 min on 16 vCPUs (AMD EPYC)"}, {"method": "r²SCAN0", "program": "our DFT code", "values": {"volume": 19.43, "a": 10.034}, "minus_measured": {"volume": 0.29, "a": 0.049}, "volume_above_measured_percent": 1.5, "magnetic_order": "ferromagnetic", "vCPU_hours": 4.6, "longest_run": "Our DFT code, r²SCAN0 relaxation (13 atoms, 4×4×4 k-mesh, spin-polarised, 5 steps): 3.8 min on 16 vCPUs (AMD EPYC)"}, {"method": "r²SCANh", "program": "our DFT code", "values": {"volume": 19.28, "a": 10.008}, "minus_measured": {"volume": 0.14, "a": 0.023}, "volume_above_measured_percent": 0.7, "magnetic_order": "none", "vCPU_hours": 2.5, "longest_run": "Our DFT code, r²SCANh single point (13 atoms, 4×4×4 k-mesh, spin-polarised): 3.1 min on 16 vCPUs (Intel Xeon)"}]}}